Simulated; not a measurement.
{"formula": "Pd", "space_group": "Fm-3m", "property": "stiffness", "units": {"bulk modulus": "GPa", "isotropic shear modulus": "GPa", "elastic constant C₁₁": "GPa", "elastic constant C₁₂": "GPa", "elastic constant C₄₄": "GPa"}, "notes": ["Crystals usually soften as they warm, so a modulus that is measured at room temperature tends to lie below the true one at 0 K.", "The starting structure is a measured one from the Crystallography Open Database, with 1 atom in the primitive cell.", "Each ground state has the lowest of a few collinear magnetic orders, which needn't be the real crystal's.", "A method without structure_from relaxed the crystal itself. Its time sums all of its runs on this crystal, with any search of magnetic orders. A method with structure_from starts from that ground state, whose runs its time leaves out, and so does one with relaxed_again_from, which then relaxes the crystal by its own method. Runs on elements and free atoms, which many crystals share, are mostly left out too. Machines differ, so like runs' times can differ severalfold. K-points are counted before symmetry."], "measured": [{"quantity": "bulk modulus", "value": 190, "conditions": "at room temperature, by x-ray diffraction under pressure, on a powder", "source": "Baty et al., Journal of Applied Physics, 2024"}, {"quantity": "isotropic shear modulus", "value": 44, "conditions": "at room temperature, by ultrasound, on a coarse-grained polycrystal", "source": "Leibner et al., arXiv:1412.3044, 2014"}, {"quantity": "isotropic Poisson's ratio", "value": 0.39, "conditions": "at room temperature", "source": "quoted by Wikipedia"}, {"quantity": "elastic constant C₁₁", "value": 227.1, "conditions": "at room temperature, on a single crystal", "source": "quoted by Yousefpour and Bhattacharya, arXiv:2612.09144, 2026"}, {"quantity": "elastic constant C₁₂", "value": 176, "conditions": "at room temperature, on a single crystal", "source": "quoted by Yousefpour and Bhattacharya, arXiv:2612.09144, 2026"}, {"quantity": "elastic constant C₄₄", "value": 71.7, "conditions": "at room temperature, on a single crystal", "source": "quoted by Yousefpour and Bhattacharya, arXiv:2612.09144, 2026"}], "calculated": {"learned potentials": [{"method": "PET-OMat, Reuss's bound at 300 K, on a structure that the potential relaxed and DFT didn't", "program": "the learned potential PET-OMat", "relaxed_again_from": "r²SCAN", "calculation": "quasi-harmonic phonons in a learned potential", "values": {"bulk modulus": 150}, "details": {"bulk modulus": "and 158.7 at 0 K without vibrations"}, "minus_measured": {"bulk modulus": -40}, "vCPU_hours": 0.038, "longest_run": "The learned potential PET-OMat, relaxation, and quasi-harmonic phonons in supercells (1-atom unit cell): 24 s on 4 vCPUs (AMD EPYC)"}], "the local density approximation": [{"method": "LDA", "program": "our DFT code", "structure_from": "LDA", "calculation": "small strains", "values": {"bulk modulus": 228, "isotropic shear modulus": 56.1, "isotropic Poisson's ratio": 0.386, "elastic constant C₁₁": 274, "elastic constant C₁₂": 205, "elastic constant C₄₄": 78.3}, "minus_measured": {"bulk modulus": 38, "isotropic shear modulus": 12.1, "isotropic Poisson's ratio": -0.004, "elastic constant C₁₁": 47, "elastic constant C₁₂": 29, "elastic constant C₄₄": 6.6}, "vCPU_hours": 0.017, "longest_run": "Our DFT code, LDA relaxation in a fixed cell for the elastic constants (1 atom, 30×30×30 k-mesh, 1 step): 8 s on 4 vCPUs (AMD EPYC)"}], "GGAs": [{"method": "AM05", "program": "VASP 6.6.1", "structure_from": "AM05", "calculation": "small strains", "values": {"bulk modulus": 203, "isotropic shear modulus": 53.4, "isotropic Poisson's ratio": 0.379, "elastic constant C₁₁": 246, "elastic constant C₁₂": 182, "elastic constant C₄₄": 75.7}, "minus_measured": {"bulk modulus": 13, "isotropic shear modulus": 9.4, "isotropic Poisson's ratio": -0.011, "elastic constant C₁₁": 19, "elastic constant C₁₂": 6, "elastic constant C₄₄": 4.0}}, {"method": "BLYP", "program": "our DFT code", "structure_from": "BLYP", "calculation": "small strains", "magnetic_order_of_its_ground_state": "ferromagnetic, undecided", "values": {"bulk modulus": 131, "isotropic shear modulus": 27.7, "isotropic Poisson's ratio": 0.401, "elastic constant C₁₁": 148, "elastic constant C₁₂": 123, "elastic constant C₄₄": 46.4}, "minus_measured": {"bulk modulus": -59, "isotropic shear modulus": -16.3, "isotropic Poisson's ratio": 0.011, "elastic constant C₁₁": -79, "elastic constant C₁₂": -53, "elastic constant C₄₄": -25.3}, "vCPU_hours": 0.55, "longest_run": "Our DFT code, BLYP relaxation in a fixed cell for the elastic constants (1 atom, 29×29×29 k-mesh, spin-polarised, 1 step): 2.3 min on 4 vCPUs (Intel Xeon)", "notes_on_the_results": {"notes": ["The extrapolation takes each constant to change with the square of the strain."]}}, {"method": "PBE", "program": "our DFT code", "structure_from": "PBE", "calculation": "small strains", "values": {"bulk modulus": 169, "isotropic shear modulus": 41.7, "isotropic Poisson's ratio": 0.386, "elastic constant C₁₁": 201, "elastic constant C₁₂": 153, "elastic constant C₄₄": 60.0}, "minus_measured": {"bulk modulus": -21, "isotropic shear modulus": -2.3, "isotropic Poisson's ratio": -0.004, "elastic constant C₁₁": -26, "elastic constant C₁₂": -23, "elastic constant C₄₄": -11.7}, "vCPU_hours": 0.014, "longest_run": "Our DFT code, PBE relaxation in a fixed cell for the elastic constants (1 atom, 29×29×29 k-mesh, 1 step): 7 s on 4 vCPUs (AMD EPYC)"}, {"method": "PBEsol", "program": "our DFT code", "structure_from": "PBEsol", "calculation": "small strains", "values": {"bulk modulus": 205, "isotropic shear modulus": 52.1, "isotropic Poisson's ratio": 0.383, "elastic constant C₁₁": 247, "elastic constant C₁₂": 184, "elastic constant C₄₄": 73.3}, "minus_measured": {"bulk modulus": 15, "isotropic shear modulus": 8.1, "isotropic Poisson's ratio": -0.007, "elastic constant C₁₁": 20, "elastic constant C₁₂": 8, "elastic constant C₄₄": 1.6}, "vCPU_hours": 0.028, "longest_run": "Our DFT code, PBEsol relaxation in a fixed cell for the elastic constants (1 atom, 30×30×30 k-mesh, 1 step): 13 s on 4 vCPUs (AMD EPYC)"}, {"method": "PBEsol, Reuss's bound at 300 K, on the crystal relaxed again in that", "program": "Our DFT code; the learned potential PET-OMAD; the learned potential PET-MAD; the learned potential PET-OMat", "relaxed_again_from": "r²SCAN", "calculation": "quasi-harmonic phonons", "notes": ["Learned potentials only chose its wavevectors and screened its stability."], "values": {"bulk modulus": 193}, "details": {"bulk modulus": "and 202.7 at 0 K without vibrations"}, "minus_measured": {"bulk modulus": 3}, "vCPU_hours": 0.27, "longest_run": "Our DFT code, PBEsol single point (6 atoms, 7×7×7 k-mesh): 17 s on 4 vCPUs (Intel Xeon)"}, {"method": "revPBE", "program": "our DFT code", "structure_from": "revPBE", "calculation": "small strains", "magnetic_order_of_its_ground_state": "ferromagnetic, undecided", "values": {"bulk modulus": 151, "isotropic shear modulus": 43.0, "isotropic Poisson's ratio": 0.37, "elastic constant C₁₁": 180, "elastic constant C₁₂": 137, "elastic constant C₄₄": 68.1}, "minus_measured": {"bulk modulus": -39, "isotropic shear modulus": -1.0, "isotropic Poisson's ratio": -0.02, "elastic constant C₁₁": -47, "elastic constant C₁₂": -39, "elastic constant C₄₄": -3.6}, "vCPU_hours": 0.13, "longest_run": "Our DFT code, revPBE relaxation in a fixed cell for the elastic constants (1 atom, 29×29×29 k-mesh, spin-polarised, 1 step): 20 s on 16 vCPUs (Intel Xeon)"}, {"method": "RPBE", "program": "our DFT code", "structure_from": "RPBE", "calculation": "small strains", "magnetic_order_of_its_ground_state": "ferromagnetic, undecided", "values": {"bulk modulus": 146, "isotropic shear modulus": 42.3, "isotropic Poisson's ratio": 0.368, "elastic constant C₁₁": 175, "elastic constant C₁₂": 132, "elastic constant C₄₄": 66.6}, "minus_measured": {"bulk modulus": -44, "isotropic shear modulus": -1.7, "isotropic Poisson's ratio": -0.022, "elastic constant C₁₁": -52, "elastic constant C₁₂": -44, "elastic constant C₄₄": -5.1}, "vCPU_hours": 0.17, "longest_run": "Our DFT code, RPBE relaxation in a fixed cell for the elastic constants (1 atom, 29×29×29 k-mesh, spin-polarised, 1 step): 24 s on 16 vCPUs (AMD EPYC)"}], "GGAs with dispersion forces": [{"method": "BEEF-vdW", "program": "VASP 6.6.1", "structure_from": "BEEF-vdW", "calculation": "small strains", "magnetic_order_of_its_ground_state": "ferromagnetic", "values": {"bulk modulus": 145, "isotropic shear modulus": 46.7, "isotropic Poisson's ratio": 0.354, "elastic constant C₁₁": 180, "elastic constant C₁₂": 127, "elastic constant C₄₄": 67.5}, "minus_measured": {"bulk modulus": -45, "isotropic shear modulus": 2.7, "isotropic Poisson's ratio": -0.036, "elastic constant C₁₁": -47, "elastic constant C₁₂": -49, "elastic constant C₄₄": -4.2}}, {"method": "optB86b-vdW", "program": "VASP 6.6.1", "structure_from": "optB86b-vdW", "calculation": "small strains", "magnetic_order_of_its_ground_state": "ferromagnetic, undecided", "values": {"bulk modulus": 184, "isotropic shear modulus": 48.5, "isotropic Poisson's ratio": 0.379, "elastic constant C₁₁": 219, "elastic constant C₁₂": 166, "elastic constant C₄₄": 73.1}, "minus_measured": {"bulk modulus": -6, "isotropic shear modulus": 4.5, "isotropic Poisson's ratio": -0.011, "elastic constant C₁₁": -8, "elastic constant C₁₂": -10, "elastic constant C₄₄": 1.4}}, {"method": "optB88-vdW", "program": "VASP 6.6.1", "structure_from": "optB88-vdW", "calculation": "small strains", "magnetic_order_of_its_ground_state": "ferromagnetic, undecided", "values": {"bulk modulus": 169, "isotropic shear modulus": 42.6, "isotropic Poisson's ratio": 0.384, "elastic constant C₁₁": 199, "elastic constant C₁₂": 154, "elastic constant C₄₄": 65.5}, "minus_measured": {"bulk modulus": -21, "isotropic shear modulus": -1.4, "isotropic Poisson's ratio": -0.006, "elastic constant C₁₁": -28, "elastic constant C₁₂": -22, "elastic constant C₄₄": -6.2}}, {"method": "PBE+D3", "program": "our DFT code", "structure_from": "PBE+D3", "calculation": "small strains", "values": {"bulk modulus": 194, "isotropic shear modulus": 50.9, "isotropic Poisson's ratio": 0.379, "elastic constant C₁₁": 233, "elastic constant C₁₂": 174, "elastic constant C₄₄": 73.4}, "minus_measured": {"bulk modulus": 4, "isotropic shear modulus": 6.9, "isotropic Poisson's ratio": -0.011, "elastic constant C₁₁": 6, "elastic constant C₁₂": -2, "elastic constant C₄₄": 1.7}, "vCPU_hours": 0.033, "longest_run": "Our DFT code, PBE+D3 relaxation in a fixed cell for the elastic constants (1 atom, 30×30×30 k-mesh, 1 step): 15 s on 4 vCPUs (Intel Xeon)"}, {"method": "rev-vdW-DF2", "program": "VASP 6.6.1", "structure_from": "rev-vdW-DF2", "calculation": "small strains", "magnetic_order_of_its_ground_state": "ferromagnetic, undecided", "values": {"bulk modulus": 180, "isotropic shear modulus": 47.4, "isotropic Poisson's ratio": 0.379, "elastic constant C₁₁": 215, "elastic constant C₁₂": 163, "elastic constant C₄₄": 71.2}, "minus_measured": {"bulk modulus": -10, "isotropic shear modulus": 3.4, "isotropic Poisson's ratio": -0.011, "elastic constant C₁₁": -12, "elastic constant C₁₂": -13, "elastic constant C₄₄": -0.5}}, {"method": "revPBE+D3", "program": "our DFT code", "structure_from": "revPBE+D3", "calculation": "small strains", "values": {"bulk modulus": 203, "isotropic shear modulus": 56.4, "isotropic Poisson's ratio": 0.373, "elastic constant C₁₁": 246, "elastic constant C₁₂": 182, "elastic constant C₄₄": 81.9}, "minus_measured": {"bulk modulus": 13, "isotropic shear modulus": 12.4, "isotropic Poisson's ratio": -0.017, "elastic constant C₁₁": 19, "elastic constant C₁₂": 6, "elastic constant C₄₄": 10.2}, "vCPU_hours": 0.018, "longest_run": "Our DFT code, revPBE+D3 relaxation in a fixed cell for the elastic constants (1 atom, 30×30×30 k-mesh, 1 step): 9 s on 4 vCPUs (AMD EPYC)"}, {"method": "rVV10", "program": "VASP 6.6.1", "structure_from": "rVV10", "calculation": "small strains", "magnetic_order_of_its_ground_state": "ferromagnetic, undecided", "values": {"bulk modulus": 159, "isotropic shear modulus": 43.7, "isotropic Poisson's ratio": 0.374, "elastic constant C₁₁": 188, "elastic constant C₁₂": 144, "elastic constant C₄₄": 69.8}, "minus_measured": {"bulk modulus": -31, "isotropic shear modulus": -0.3, "isotropic Poisson's ratio": -0.016, "elastic constant C₁₁": -39, "elastic constant C₁₂": -32, "elastic constant C₄₄": -1.9}}, {"method": "vdW-DF-cx", "program": "VASP 6.6.1", "structure_from": "vdW-DF-cx", "calculation": "small strains", "magnetic_order_of_its_ground_state": "ferromagnetic, undecided", "values": {"bulk modulus": 196, "isotropic shear modulus": 52.0, "isotropic Poisson's ratio": 0.378, "elastic constant C₁₁": 235, "elastic constant C₁₂": 177, "elastic constant C₄₄": 76.5}, "minus_measured": {"bulk modulus": 6, "isotropic shear modulus": 8.0, "isotropic Poisson's ratio": -0.012, "elastic constant C₁₁": 8, "elastic constant C₁₂": 1, "elastic constant C₄₄": 4.8}}, {"method": "vdW-DF2", "program": "VASP 6.6.1", "structure_from": "vdW-DF2", "calculation": "small strains", "magnetic_order_of_its_ground_state": "ferromagnetic, undecided", "values": {"bulk modulus": 118, "isotropic shear modulus": 31.0, "isotropic Poisson's ratio": 0.379, "elastic constant C₁₁": 143, "elastic constant C₁₂": 106, "elastic constant C₄₄": 43.8}, "minus_measured": {"bulk modulus": -72, "isotropic shear modulus": -13.0, "isotropic Poisson's ratio": -0.011, "elastic constant C₁₁": -84, "elastic constant C₁₂": -70, "elastic constant C₄₄": -27.9}}, {"method": "vdW-DF3-opt2", "program": "VASP 6.6.1", "structure_from": "vdW-DF3-opt2", "calculation": "small strains", "magnetic_order_of_its_ground_state": "ferromagnetic, undecided", "values": {"bulk modulus": 183, "isotropic shear modulus": 47.8, "isotropic Poisson's ratio": 0.38, "elastic constant C₁₁": 218, "elastic constant C₁₂": 166, "elastic constant C₄₄": 71.6}, "minus_measured": {"bulk modulus": -7, "isotropic shear modulus": 3.8, "isotropic Poisson's ratio": -0.01, "elastic constant C₁₁": -9, "elastic constant C₁₂": -10, "elastic constant C₄₄": -0.1}}], "meta-GGAs": [{"method": "LAK", "program": "VASP 6.6.1", "structure_from": "LAK", "calculation": "small strains", "magnetic_order_of_its_ground_state": "ferromagnetic", "values": {"bulk modulus": 128}, "minus_measured": {"bulk modulus": -62}}, {"method": "MS2", "program": "VASP 6.6.1", "structure_from": "MS2", "calculation": "small strains", "magnetic_order_of_its_ground_state": "ferromagnetic", "notes": ["In our tests on magnetic metals, MS2's runs in VASP on one structure settled in states up to 0.17 eV per atom apart."], "values": {"bulk modulus": 202, "isotropic shear modulus": 64.7, "isotropic Poisson's ratio": 0.355, "elastic constant C₁₁": 260, "elastic constant C₁₂": 173, "elastic constant C₄₄": 84.0}, "minus_measured": {"bulk modulus": 12, "isotropic shear modulus": 20.7, "isotropic Poisson's ratio": -0.035, "elastic constant C₁₁": 33, "elastic constant C₁₂": -3, "elastic constant C₄₄": 12.3}}, {"method": "OFR2", "program": "VASP 6.6.1", "structure_from": "OFR2", "calculation": "small strains", "magnetic_order_of_its_ground_state": "ferromagnetic, undecided", "values": {"bulk modulus": 195, "isotropic shear modulus": 50.0, "isotropic Poisson's ratio": 0.382, "elastic constant C₁₁": 231, "elastic constant C₁₂": 177, "elastic constant C₄₄": 76.2}, "minus_measured": {"bulk modulus": 5, "isotropic shear modulus": 6.0, "isotropic Poisson's ratio": -0.008, "elastic constant C₁₁": 4, "elastic constant C₁₂": 1, "elastic constant C₄₄": 4.5}}, {"method": "revTPSS", "program": "VASP 6.6.1", "structure_from": "revTPSS", "calculation": "small strains", "magnetic_order_of_its_ground_state": "ferromagnetic, undecided", "values": {"bulk modulus": 203, "isotropic shear modulus": 58.1, "isotropic Poisson's ratio": 0.369, "elastic constant C₁₁": 242, "elastic constant C₁₂": 183, "elastic constant C₄₄": 91.8}, "minus_measured": {"bulk modulus": 13, "isotropic shear modulus": 14.1, "isotropic Poisson's ratio": -0.021, "elastic constant C₁₁": 15, "elastic constant C₁₂": 7, "elastic constant C₄₄": 20.1}}, {"method": "r²SCAN", "program": "our DFT code", "structure_from": "r²SCAN", "calculation": "small strains", "magnetic_order_of_its_ground_state": "ferromagnetic", "values": {"bulk modulus": 184, "isotropic shear modulus": 57.7, "isotropic Poisson's ratio": 0.358, "elastic constant C₁₁": 235, "elastic constant C₁₂": 159, "elastic constant C₄₄": 76.5}, "minus_measured": {"bulk modulus": -6, "isotropic shear modulus": 13.7, "isotropic Poisson's ratio": -0.032, "elastic constant C₁₁": 8, "elastic constant C₁₂": -17, "elastic constant C₄₄": 4.8}, "vCPU_hours": 0.31, "longest_run": "Our DFT code, r²SCAN relaxation in a fixed cell for the elastic constants (1 atom, 29×29×29 k-mesh, spin-polarised, 1 step): 33 s on 16 vCPUs (AMD EPYC)"}, {"method": "r²SCAN", "program": "VASP 6.6.1", "structure_from": "r²SCAN", "calculation": "small strains", "magnetic_order_of_its_ground_state": "ferromagnetic", "values": {"bulk modulus": 182, "isotropic shear modulus": 57.0, "isotropic Poisson's ratio": 0.358, "elastic constant C₁₁": 232, "elastic constant C₁₂": 157, "elastic constant C₄₄": 75.5}, "minus_measured": {"bulk modulus": -8, "isotropic shear modulus": 13.0, "isotropic Poisson's ratio": -0.032, "elastic constant C₁₁": 5, "elastic constant C₁₂": -19, "elastic constant C₄₄": 3.8}}, {"method": "r²SCAN+D3", "program": "our DFT code", "structure_from": "r²SCAN+D3", "calculation": "small strains", "magnetic_order_of_its_ground_state": "ferromagnetic", "values": {"bulk modulus": 197, "isotropic shear modulus": 62.9, "isotropic Poisson's ratio": 0.356, "elastic constant C₁₁": 251, "elastic constant C₁₂": 170, "elastic constant C₄₄": 84.2}, "minus_measured": {"bulk modulus": 7, "isotropic shear modulus": 18.9, "isotropic Poisson's ratio": -0.034, "elastic constant C₁₁": 24, "elastic constant C₁₂": -6, "elastic constant C₄₄": 12.5}, "vCPU_hours": 0.22, "longest_run": "Our DFT code, r²SCAN+D3 relaxation in a fixed cell for the elastic constants (1 atom, 30×30×30 k-mesh, spin-polarised, 1 step): 29 s on 16 vCPUs (AMD EPYC)"}, {"method": "r²SCAN+D4", "program": "our DFT code", "structure_from": "r²SCAN+D4", "calculation": "small strains", "magnetic_order_of_its_ground_state": "ferromagnetic", "values": {"bulk modulus": 190, "isotropic shear modulus": 60.1, "isotropic Poisson's ratio": 0.357, "elastic constant C₁₁": 243, "elastic constant C₁₂": 164, "elastic constant C₄₄": 80.0}, "minus_measured": {"bulk modulus": 0, "isotropic shear modulus": 16.1, "isotropic Poisson's ratio": -0.033, "elastic constant C₁₁": 16, "elastic constant C₁₂": -12, "elastic constant C₄₄": 8.3}, "vCPU_hours": 0.24, "longest_run": "Our DFT code, r²SCAN+D4 relaxation in a fixed cell for the elastic constants (1 atom, 29×29×29 k-mesh, spin-polarised, 1 step): 29 s on 16 vCPUs (AMD EPYC)"}, {"method": "r²SCAN+rVV10", "program": "our DFT code", "structure_from": "r²SCAN+rVV10", "calculation": "small strains", "magnetic_order_of_its_ground_state": "ferromagnetic", "values": {"bulk modulus": 196, "isotropic shear modulus": 62.3, "isotropic Poisson's ratio": 0.356, "elastic constant C₁₁": 250, "elastic constant C₁₂": 169, "elastic constant C₄₄": 83.2}, "minus_measured": {"bulk modulus": 6, "isotropic shear modulus": 18.3, "isotropic Poisson's ratio": -0.034, "elastic constant C₁₁": 23, "elastic constant C₁₂": -7, "elastic constant C₄₄": 11.5}, "vCPU_hours": 0.29, "longest_run": "Our DFT code, r²SCAN+rVV10 relaxation in a fixed cell for the elastic constants (1 atom, 30×30×30 k-mesh, spin-polarised, 1 step): 35 s on 16 vCPUs (AMD EPYC)"}, {"method": "r²SCAN, Reuss's bound at 300 K", "program": "Our DFT code; the learned potential PET-OMat", "structure_from": "r²SCAN", "calculation": "quasi-harmonic phonons", "magnetic_order_of_its_ground_state": "ferromagnetic", "notes": ["Learned potentials only chose its wavevectors and screened its stability."], "values": {"bulk modulus": 171}, "details": {"bulk modulus": "and 181.4 at 0 K without vibrations"}, "minus_measured": {"bulk modulus": -19}, "vCPU_hours": 1.5, "longest_run": "Our DFT code, r²SCAN single point (6 atoms, 288 k-points, spin-polarised): 2.4 min on 4 vCPUs (Intel Xeon)"}, {"method": "SCAN", "program": "VASP 6.6.1", "structure_from": "SCAN", "calculation": "small strains", "magnetic_order_of_its_ground_state": "ferromagnetic", "values": {"bulk modulus": 192}, "minus_measured": {"bulk modulus": 2}}]}, "without_a_value": [{"methods": ["AFQMC on the volume, on r²SCAN in our DFT code"], "why": "Our set-up doesn't run it: As it's set up here, AFQMC walks closed shells at one k-point, so it takes only an insulator without moments, and this crystal isn't one."}, {"methods": ["small strains in HSE06, on HSE06 in our DFT code"], "why": "It ran, and gave no value of this that we count. Its report says: There are no reliable elastic constants in HSE06. A strained cell lies 1.9 meV per atom lower than it would if its stress were linear in the strain, so the stresses give no reliable elastic constants. That can happen where a strain lets an open shell's orbitals or spins settle into another state, or where the crystal is near an instability."}, {"methods": ["small strains in HSE06, on HSE06+D3 in our DFT code"], "why": "It ran, and gave no value of this that we count. Its report says: There are no reliable elastic constants in HSE06+D3. A strained cell lies 1.9 meV per atom lower than it would if its stress were linear in the strain, so the stresses give no reliable elastic constants. That can happen where a strain lets an open shell's orbitals or spins settle into another state, or where the crystal is near an instability."}, {"methods": ["quasi-harmonic phonons in a learned potential (potential: PET-MAD), on r²SCAN in our DFT code"], "why": "Our set-up doesn't run it: PET-MAD learned from calculations without spin."}, {"methods": ["quasi-harmonic phonons in a learned potential (potential: PET-OMAD), on r²SCAN in our DFT code"], "why": "Our set-up doesn't run it: PET-OMAD learned from calculations without spin."}, {"methods": ["small strains in a hybrid, on HSEsol in our DFT code"], "why": "It ran, and gave no value of this that we count. Its report says: There are no reliable elastic constants in HSEsol. A strained cell lies 1.8 meV per atom lower than it would if its stress were linear in the strain, so the stresses give no reliable elastic constants. That can happen where a strain lets an open shell's orbitals or spins settle into another state, or where the crystal is near an instability."}, {"methods": ["small strains in a hybrid, on PBE0 in our DFT code"], "why": "It ran, and gave no value of this that we count. Its report says: There are no reliable elastic constants in PBE0. A strained cell lies 7.6 meV per atom lower than it would if its stress were linear in the strain, so the stresses give no reliable elastic constants. That can happen where a strain lets an open shell's orbitals or spins settle into another state, or where the crystal is near an instability."}, {"methods": ["small strains in a hybrid, on B3LYP in our DFT code"], "why": "It ran, and gave no value of this that we count. Its report says: There are no reliable elastic constants in B3LYP. A strained cell lies 4.0 meV per atom lower than it would if its stress were linear in the strain, so the stresses give no reliable elastic constants. That can happen where a strain lets an open shell's orbitals or spins settle into another state, or where the crystal is near an instability."}, {"methods": ["small strains in a hybrid, on r²SCANh in our DFT code"], "why": "It ran, and gave no value of this that we count. Its report says: There are no reliable elastic constants in r²SCANh. A strained cell lies 1.5 meV per atom lower than it would if its stress were linear in the strain, so the stresses give no reliable elastic constants. That can happen where a strain lets an open shell's orbitals or spins settle into another state, or where the crystal is near an instability."}, {"methods": ["small strains in a hybrid, on r²SCAN0 in our DFT code"], "why": "It ran, and gave no value of this that we count. Its report says: There are no reliable elastic constants in r²SCAN0. A strained cell lies 8.4 meV per atom lower than it would if its stress were linear in the strain, so the stresses give no reliable elastic constants. That can happen where a strain lets an open shell's orbitals or spins settle into another state, or where the crystal is near an instability."}, {"methods": ["the RPA on the bulk modulus, on r²SCAN in our DFT code"], "why": "Our set-up doesn't run it: As it's set up here, it takes no magnet with little or no gap. In our tests two programs' moduli differed by 10% for Ni and for FePt, and by 20% for Fe. That goes by its ground state in r²SCAN, and not by the real crystal."}]}